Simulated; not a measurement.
{"formula": "BaTe", "space_group": "Fm-3m", "property": "cell", "units": {"volume": "Å³ per atom", "a": "Å"}, "notes": ["The measured volume is a single paper's, mostly at room temperature, and other papers' can differ from it by 1 or 2%.", "A calculated cell leaves out zero-point and thermal expansion, unless its method names them.", "The starting structure is a measured one from the Crystallography Open Database, with 2 atoms in the primitive cell.", "A method without structure_from relaxed the crystal itself. Its time sums all of its runs on this crystal, with any search of magnetic orders. A method with structure_from starts from that ground state, whose runs its time leaves out, and so does one with relaxed_again_from, which then relaxes the crystal by its own method. Runs on elements and free atoms, which many crystals share, are mostly left out too. Machines differ, so like runs' times can differ severalfold. K-points are counted before symmetry."], "measured": [{"quantity": "volume", "value": 42.62, "conditions": "at an unlisted temperature", "source": "Wyckoff, Crystal Structures, volume 1, 1963; COD 9008602"}, {"quantity": "a", "value": 6.986, "conditions": "at an unlisted temperature", "source": "Wyckoff, Crystal Structures, volume 1, 1963; COD 9008602"}], "calculated": {"the local density approximation": [{"method": "LDA", "program": "our DFT code", "values": {"volume": 40.46, "a": 6.866}, "minus_measured": {"volume": -2.16, "a": -0.12}, "volume_above_measured_percent": -5.1, "vCPU_hours": 0.0089, "longest_run": "Our DFT code, LDA relaxation (2 atoms, 5×5×5 k-mesh, 6 steps): 2 s on 4 vCPUs (AMD EPYC)"}], "GGAs": [{"method": "AM05", "program": "VASP 6.6.1", "values": {"volume": 42.61, "a": 6.986}, "minus_measured": {"volume": -0.01, "a": 0.0}, "volume_above_measured_percent": 0.0}, {"method": "BLYP", "program": "our DFT code", "values": {"volume": 46.72, "a": 7.203}, "minus_measured": {"volume": 4.1, "a": 0.217}, "volume_above_measured_percent": 9.6, "vCPU_hours": 0.0078, "longest_run": "Our DFT code, BLYP relaxation (2 atoms, 5×5×5 k-mesh, 5 steps): 2 s on 4 vCPUs (AMD EPYC)"}, {"method": "PBE", "program": "VASP 6.6.1", "values": {"volume": 44.09, "a": 7.066}, "minus_measured": {"volume": 1.47, "a": 0.08}, "volume_above_measured_percent": 3.5}, {"method": "PBE", "program": "our DFT code", "values": {"volume": 44.07, "a": 7.065}, "minus_measured": {"volume": 1.45, "a": 0.079}, "volume_above_measured_percent": 3.4, "vCPU_hours": 0.0089, "longest_run": "Our DFT code, PBE relaxation (2 atoms, 5×5×5 k-mesh, 4 steps): 2 s on 4 vCPUs (AMD EPYC)"}, {"method": "PBEsol", "program": "our DFT code", "values": {"volume": 41.81, "a": 6.941}, "minus_measured": {"volume": -0.81, "a": -0.045}, "volume_above_measured_percent": -1.9, "vCPU_hours": 0.0089, "longest_run": "Our DFT code, PBEsol relaxation (2 atoms, 5×5×5 k-mesh, 5 steps): 2 s on 4 vCPUs (AMD EPYC)"}, {"method": "PBEsol", "program": "VASP 6.6.1", "values": {"volume": 41.86, "a": 6.945}, "minus_measured": {"volume": -0.76, "a": -0.041}, "volume_above_measured_percent": -1.8}, {"method": "revPBE", "program": "our DFT code", "values": {"volume": 45.52, "a": 7.141}, "minus_measured": {"volume": 2.9, "a": 0.155}, "volume_above_measured_percent": 6.8, "vCPU_hours": 0.0078, "longest_run": "Our DFT code, revPBE relaxation (2 atoms, 5×5×5 k-mesh, 5 steps): 2 s on 4 vCPUs (AMD EPYC)"}, {"method": "RPBE", "program": "our DFT code", "values": {"volume": 46.05, "a": 7.168}, "minus_measured": {"volume": 3.43, "a": 0.182}, "volume_above_measured_percent": 8.0, "vCPU_hours": 0.0078, "longest_run": "Our DFT code, RPBE relaxation (2 atoms, 5×5×5 k-mesh, 5 steps): 2 s on 4 vCPUs (AMD EPYC)"}], "GGAs with dispersion forces": [{"method": "BEEF-vdW", "program": "VASP 6.6.1", "values": {"volume": 45.08, "a": 7.118}, "minus_measured": {"volume": 2.46, "a": 0.132}, "volume_above_measured_percent": 5.8}, {"method": "optB86b-vdW", "program": "VASP 6.6.1", "values": {"volume": 42.66, "a": 6.988}, "minus_measured": {"volume": 0.04, "a": 0.002}, "volume_above_measured_percent": 0.1}, {"method": "optB88-vdW", "program": "VASP 6.6.1", "values": {"volume": 43.27, "a": 7.021}, "minus_measured": {"volume": 0.65, "a": 0.035}, "volume_above_measured_percent": 1.5}, {"method": "PBE+D3", "program": "our DFT code", "values": {"volume": 42.29, "a": 6.968}, "minus_measured": {"volume": -0.33, "a": -0.018}, "volume_above_measured_percent": -0.8, "vCPU_hours": 0.01, "longest_run": "Our DFT code, PBE+D3 relaxation (2 atoms, 5×5×5 k-mesh, 4 steps): 2 s on 4 vCPUs (AMD EPYC)"}, {"method": "rev-vdW-DF2", "program": "VASP 6.6.1", "values": {"volume": 42.83, "a": 6.998}, "minus_measured": {"volume": 0.21, "a": 0.012}, "volume_above_measured_percent": 0.5}, {"method": "revPBE+D3", "program": "our DFT code", "values": {"volume": 42.13, "a": 6.959}, "minus_measured": {"volume": -0.49, "a": -0.027}, "volume_above_measured_percent": -1.2, "vCPU_hours": 0.01, "longest_run": "Our DFT code, revPBE+D3 relaxation (2 atoms, 5×5×5 k-mesh, 5 steps): 2 s on 4 vCPUs (AMD EPYC)"}, {"method": "rVV10", "program": "VASP 6.6.1", "values": {"volume": 44.04, "a": 7.063}, "minus_measured": {"volume": 1.42, "a": 0.077}, "volume_above_measured_percent": 3.3}, {"method": "vdW-DF-cx", "program": "VASP 6.6.1", "values": {"volume": 42.13, "a": 6.959}, "minus_measured": {"volume": -0.49, "a": -0.027}, "volume_above_measured_percent": -1.2}, {"method": "vdW-DF2", "program": "VASP 6.6.1", "values": {"volume": 46.88, "a": 7.211}, "minus_measured": {"volume": 4.26, "a": 0.225}, "volume_above_measured_percent": 10.0}, {"method": "vdW-DF3-opt2", "program": "VASP 6.6.1", "values": {"volume": 42.55, "a": 6.982}, "minus_measured": {"volume": -0.07, "a": -0.004}, "volume_above_measured_percent": -0.2}], "meta-GGAs": [{"method": "LAK", "program": "VASP 6.6.1", "values": {"volume": 45.76, "a": 7.154}, "minus_measured": {"volume": 3.14, "a": 0.168}, "volume_above_measured_percent": 7.4}, {"method": "MS2", "program": "VASP 6.6.1", "values": {"volume": 43.5, "a": 7.034}, "minus_measured": {"volume": 0.88, "a": 0.048}, "volume_above_measured_percent": 2.1}, {"method": "revTPSS", "program": "VASP 6.6.1", "values": {"volume": 43.57, "a": 7.038}, "minus_measured": {"volume": 0.95, "a": 0.052}, "volume_above_measured_percent": 2.2}, {"method": "r²SCAN", "program": "our DFT code", "values": {"volume": 44.04, "a": 7.063}, "minus_measured": {"volume": 1.42, "a": 0.077}, "volume_above_measured_percent": 3.3, "vCPU_hours": 0.012, "longest_run": "Our DFT code, r²SCAN relaxation (2 atoms, 432 k-points, 3 steps): 3 s on 4 vCPUs (AMD EPYC)"}, {"method": "r²SCAN", "program": "VASP 6.6.1", "values": {"volume": 44.08, "a": 7.065}, "minus_measured": {"volume": 1.46, "a": 0.079}, "volume_above_measured_percent": 3.4}, {"method": "r²SCAN", "program": "ABINIT 10.8.3", "values": {"volume": 44.4, "a": 7.082}, "minus_measured": {"volume": 1.78, "a": 0.096}, "volume_above_measured_percent": 4.2}, {"method": "r²SCAN+D3", "program": "our DFT code", "values": {"volume": 43.25, "a": 7.02}, "minus_measured": {"volume": 0.63, "a": 0.034}, "volume_above_measured_percent": 1.5, "vCPU_hours": 0.013, "longest_run": "Our DFT code, r²SCAN+D3 relaxation (2 atoms, 5×5×5 k-mesh, 4 steps): 3 s on 4 vCPUs (AMD EPYC)"}, {"method": "r²SCAN+D4", "program": "our DFT code", "values": {"volume": 43.55, "a": 7.036}, "minus_measured": {"volume": 0.93, "a": 0.05}, "volume_above_measured_percent": 2.2, "vCPU_hours": 0.011, "longest_run": "Our DFT code, r²SCAN+D4 relaxation (2 atoms, 432 k-points, 3 steps): 3 s on 4 vCPUs (AMD EPYC)"}, {"method": "r²SCAN+rVV10", "program": "our DFT code", "values": {"volume": 43.16, "a": 7.016}, "minus_measured": {"volume": 0.54, "a": 0.03}, "volume_above_measured_percent": 1.3, "vCPU_hours": 0.047, "longest_run": "Our DFT code, r²SCAN+rVV10 relaxation (2 atoms, 432 k-points, 3 steps): 10 s on 4 vCPUs (Intel Xeon)"}, {"method": "r²SCAN-L", "program": "VASP 6.6.1", "values": {"volume": 43.45, "a": 7.031}, "minus_measured": {"volume": 0.83, "a": 0.045}, "volume_above_measured_percent": 2.0}, {"method": "SCAN", "program": "VASP 6.6.1", "values": {"volume": 43.93, "a": 7.057}, "minus_measured": {"volume": 1.31, "a": 0.071}, "volume_above_measured_percent": 3.1}], "hybrid functionals": [{"method": "B3LYP", "program": "our DFT code", "values": {"volume": 45.84, "a": 7.158}, "minus_measured": {"volume": 3.22, "a": 0.172}, "volume_above_measured_percent": 7.6, "vCPU_hours": 0.13, "longest_run": "Our DFT code, B3LYP relaxation (2 atoms, 4×4×4 k-mesh, 3 steps): 14 s on 16 vCPUs (Intel Xeon)"}, {"method": "HSE06", "program": "our DFT code", "values": {"volume": 43.75, "a": 7.047}, "minus_measured": {"volume": 1.13, "a": 0.061}, "volume_above_measured_percent": 2.7, "vCPU_hours": 0.13, "longest_run": "Our DFT code, HSE06 relaxation (2 atoms, 4×4×4 k-mesh, 3 steps): 13 s on 16 vCPUs (Intel Xeon)"}, {"method": "HSE06", "program": "VASP 6.6.1", "values": {"volume": 43.6, "a": 7.039}, "minus_measured": {"volume": 0.98, "a": 0.053}, "volume_above_measured_percent": 2.3}, {"method": "HSE06+D3", "program": "our DFT code", "values": {"volume": 41.21, "a": 6.908}, "minus_measured": {"volume": -1.41, "a": -0.078}, "volume_above_measured_percent": -3.3, "vCPU_hours": 0.13, "longest_run": "Our DFT code, HSE06+D3 relaxation (2 atoms, 4×4×4 k-mesh, 4 steps): 13 s on 16 vCPUs (Intel Xeon)"}, {"method": "HSEsol", "program": "our DFT code", "values": {"volume": 42.25, "a": 6.966}, "minus_measured": {"volume": -0.37, "a": -0.02}, "volume_above_measured_percent": -0.9, "vCPU_hours": 0.11, "longest_run": "Our DFT code, HSEsol relaxation (2 atoms, 4×4×4 k-mesh, 3 steps): 15 s on 16 vCPUs (Intel Xeon)"}, {"method": "PBE0", "program": "our DFT code", "values": {"volume": 43.73, "a": 7.046}, "minus_measured": {"volume": 1.11, "a": 0.06}, "volume_above_measured_percent": 2.6, "vCPU_hours": 0.11, "longest_run": "Our DFT code, PBE0 relaxation (2 atoms, 4×4×4 k-mesh, 3 steps): 14 s on 16 vCPUs (Intel Xeon)"}, {"method": "r²SCAN0", "program": "our DFT code", "values": {"volume": 43.83, "a": 7.052}, "minus_measured": {"volume": 1.21, "a": 0.066}, "volume_above_measured_percent": 2.8, "vCPU_hours": 0.093, "longest_run": "Our DFT code, r²SCAN0 relaxation (2 atoms, 4×4×4 k-mesh, 3 steps): 12 s on 16 vCPUs (Intel Xeon)"}, {"method": "r²SCANh", "program": "our DFT code", "values": {"volume": 44.0, "a": 7.06}, "minus_measured": {"volume": 1.38, "a": 0.074}, "volume_above_measured_percent": 3.2, "vCPU_hours": 0.21, "longest_run": "Our DFT code, r²SCANh relaxation (2 atoms, 4×4×4 k-mesh, 3 steps): 38 s on 16 vCPUs (AMD EPYC)"}]}, "without_a_value": [{"methods": ["OFR2 in VASP"], "why": "Our set-up doesn't run it."}]}